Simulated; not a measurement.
{"formula": "TiB", "space_group": "Pnma", "property": "cell", "units": {"volume": "Å³ per atom", "a": "Å", "b": "Å", "c": "Å"}, "notes": ["The measured volume is a single paper's, mostly at room temperature, and other papers' can differ from it by 1 or 2%.", "A calculated cell leaves out zero-point and thermal expansion, unless its method names them.", "The starting structure is a measured one from the Crystallography Open Database, with 8 atoms in the primitive cell.", "Each ground state has the lowest of a few collinear magnetic orders, which needn't be the real crystal's.", "A method without structure_from relaxed the crystal itself. Its time sums all of its runs on this crystal, with any search of magnetic orders. A method with structure_from starts from that ground state, whose runs its time leaves out, and so does one with relaxed_again_from, which then relaxes the crystal by its own method. Runs on elements and free atoms, which many crystals share, are mostly left out too. Machines differ, so like runs' times can differ severalfold. K-points are counted before symmetry."], "measured": [{"quantity": "volume", "value": 10.68, "conditions": "at an unlisted temperature", "source": "Wyckoff, Crystal Structures, volume 1, 1963; COD 9008946"}, {"quantity": "a", "value": 6.12, "conditions": "at an unlisted temperature", "source": "Wyckoff, Crystal Structures, volume 1, 1963; COD 9008946"}, {"quantity": "b", "value": 3.06, "conditions": "at an unlisted temperature", "source": "Wyckoff, Crystal Structures, volume 1, 1963; COD 9008946"}, {"quantity": "c", "value": 4.56, "conditions": "at an unlisted temperature", "source": "Wyckoff, Crystal Structures, volume 1, 1963; COD 9008946"}], "calculated": {"learned potentials": [{"method": "MACE-MPA-0 (a learned potential that was trained on PBE), at its own relaxed structure and not DFT's", "program": "UPET 0.3.1; MACE 0.3.16; ASE 3.30", "calculation": "a look by learned potentials", "values": {"volume": 10.47}, "minus_measured": {"volume": -0.21}, "vCPU_hours": 0.24, "longest_run": "The learned potentials MACE-MPA-0, PET-MAD, PET-OMat and PET-OMATPES, relaxation in each (2 atoms): 41 s on 4 vCPUs (AMD EPYC)", "time_is_shared_with": ["PET-MAD", "PET-OMATPES", "PET-OMat"]}, {"method": "PET-MAD (a learned potential that was trained on r²SCAN), at its own relaxed structure and not DFT's", "program": "UPET 0.3.1; MACE 0.3.16; ASE 3.30", "calculation": "a look by learned potentials", "values": {"volume": 10.64}, "minus_measured": {"volume": -0.04}, "vCPU_hours": 0.24, "longest_run": "The learned potentials MACE-MPA-0, PET-MAD, PET-OMat and PET-OMATPES, relaxation in each (2 atoms): 41 s on 4 vCPUs (AMD EPYC)", "time_is_shared_with": ["PET-OMATPES", "PET-OMat", "MACE-MPA-0"]}, {"method": "PET-OMat (a learned potential that was trained on PBE), at its own relaxed structure and not DFT's", "program": "UPET 0.3.1; MACE 0.3.16; ASE 3.30", "calculation": "a look by learned potentials", "values": {"volume": 10.68}, "minus_measured": {"volume": 0.0}, "vCPU_hours": 0.24, "longest_run": "The learned potentials MACE-MPA-0, PET-MAD, PET-OMat and PET-OMATPES, relaxation in each (2 atoms): 41 s on 4 vCPUs (AMD EPYC)", "time_is_shared_with": ["PET-MAD", "PET-OMATPES", "MACE-MPA-0"]}, {"method": "PET-OMATPES (a learned potential that was trained on r²SCAN), at its own relaxed structure and not DFT's", "program": "UPET 0.3.1; MACE 0.3.16; ASE 3.30", "calculation": "a look by learned potentials", "values": {"volume": 10.62}, "minus_measured": {"volume": -0.06}, "vCPU_hours": 0.24, "longest_run": "The learned potentials MACE-MPA-0, PET-MAD, PET-OMat and PET-OMATPES, relaxation in each (2 atoms): 41 s on 4 vCPUs (AMD EPYC)", "time_is_shared_with": ["PET-MAD", "PET-OMat", "MACE-MPA-0"]}], "the local density approximation": [{"method": "LDA", "program": "our DFT code", "values": {"volume": 10.15, "a": 6.007, "b": 3.008, "c": 4.492}, "minus_measured": {"volume": -0.53, "a": -0.113, "b": -0.052, "c": -0.068}, "volume_above_measured_percent": -4.9, "magnetic_order": "none", "vCPU_hours": 0.046, "longest_run": "Our DFT code, LDA relaxation (8 atoms, 432 k-points, 6 steps): 8 s on 4 vCPUs (AMD EPYC)"}], "GGAs": [{"method": "AM05", "program": "VASP 6.6.1", "values": {"volume": 10.37, "a": 6.051, "b": 3.033, "c": 4.522}, "minus_measured": {"volume": -0.31, "a": -0.069, "b": -0.027, "c": -0.038}, "volume_above_measured_percent": -2.8, "magnetic_order": "none"}, {"method": "BLYP", "program": "our DFT code", "values": {"volume": 10.94, "a": 6.18, "b": 3.069, "c": 4.617}, "minus_measured": {"volume": 0.26, "a": 0.06, "b": 0.009, "c": 0.057}, "volume_above_measured_percent": 2.5, "magnetic_order": "none", "vCPU_hours": 0.058, "longest_run": "Our DFT code, BLYP single point (8 atoms, 960 k-points): 12 s on 4 vCPUs (AMD EPYC)"}, {"method": "PBE", "program": "VASP 6.6.1", "values": {"volume": 10.65, "a": 6.112, "b": 3.053, "c": 4.567}, "minus_measured": {"volume": -0.03, "a": -0.008, "b": -0.007, "c": 0.007}, "volume_above_measured_percent": -0.2, "magnetic_order": "none"}, {"method": "PBE", "program": "our DFT code", "values": {"volume": 10.66, "a": 6.112, "b": 3.053, "c": 4.568}, "minus_measured": {"volume": -0.02, "a": -0.008, "b": -0.007, "c": 0.008}, "volume_above_measured_percent": -0.2, "magnetic_order": "none", "vCPU_hours": 0.059, "longest_run": "Our DFT code, PBE relaxation (8 atoms, 432 k-points, 6 steps): 14 s on 4 vCPUs (AMD EPYC)"}, {"method": "PBEsol", "program": "our DFT code", "values": {"volume": 10.4, "a": 6.058, "b": 3.033, "c": 4.527}, "minus_measured": {"volume": -0.28, "a": -0.062, "b": -0.027, "c": -0.033}, "volume_above_measured_percent": -2.6, "magnetic_order": "none", "vCPU_hours": 0.047, "longest_run": "Our DFT code, PBEsol single point (8 atoms, 360 k-points, spin-polarised, light settings): 9 s on 4 vCPUs (AMD EPYC)"}, {"method": "PBEsol", "program": "VASP 6.6.1", "values": {"volume": 10.39, "a": 6.057, "b": 3.033, "c": 4.526}, "minus_measured": {"volume": -0.29, "a": -0.063, "b": -0.027, "c": -0.034}, "volume_above_measured_percent": -2.6, "magnetic_order": "none"}, {"method": "revPBE", "program": "our DFT code", "values": {"volume": 10.81, "a": 6.143, "b": 3.067, "c": 4.59}, "minus_measured": {"volume": 0.13, "a": 0.023, "b": 0.007, "c": 0.03}, "volume_above_measured_percent": 1.3, "magnetic_order": "none", "vCPU_hours": 0.049, "longest_run": "Our DFT code, revPBE relaxation (8 atoms, 432 k-points, 7 steps): 12 s on 4 vCPUs (AMD EPYC)"}, {"method": "RPBE", "program": "our DFT code", "values": {"volume": 10.86, "a": 6.153, "b": 3.071, "c": 4.598}, "minus_measured": {"volume": 0.18, "a": 0.033, "b": 0.011, "c": 0.038}, "volume_above_measured_percent": 1.7, "magnetic_order": "none", "vCPU_hours": 0.054, "longest_run": "Our DFT code, RPBE single point (8 atoms, 360 k-points, spin-polarised, light settings): 11 s on 4 vCPUs (AMD EPYC)"}], "GGAs with dispersion forces": [{"method": "BEEF-vdW", "program": "VASP 6.6.1", "values": {"volume": 10.62, "a": 6.108, "b": 3.051, "c": 4.559}, "minus_measured": {"volume": -0.06, "a": -0.012, "b": -0.009, "c": -0.001}, "volume_above_measured_percent": -0.5, "magnetic_order": "none"}, {"method": "optB86b-vdW", "program": "VASP 6.6.1", "values": {"volume": 10.54, "a": 6.092, "b": 3.045, "c": 4.545}, "minus_measured": {"volume": -0.14, "a": -0.028, "b": -0.015, "c": -0.015}, "volume_above_measured_percent": -1.3, "magnetic_order": "none"}, {"method": "optB88-vdW", "program": "VASP 6.6.1", "values": {"volume": 10.63, "a": 6.114, "b": 3.049, "c": 4.561}, "minus_measured": {"volume": -0.05, "a": -0.006, "b": -0.011, "c": 0.001}, "volume_above_measured_percent": -0.5, "magnetic_order": "none"}, {"method": "PBE+D3", "program": "our DFT code", "values": {"volume": 10.29, "a": 6.041, "b": 3.021, "c": 4.51}, "minus_measured": {"volume": -0.39, "a": -0.079, "b": -0.039, "c": -0.05}, "volume_above_measured_percent": -3.6, "magnetic_order": "none", "vCPU_hours": 0.048, "longest_run": "Our DFT code, PBE+D3 single point (8 atoms, 360 k-points, spin-polarised, light settings): 8 s on 4 vCPUs (AMD EPYC)"}, {"method": "rev-vdW-DF2", "program": "VASP 6.6.1", "values": {"volume": 10.53, "a": 6.091, "b": 3.043, "c": 4.547}, "minus_measured": {"volume": -0.15, "a": -0.029, "b": -0.017, "c": -0.013}, "volume_above_measured_percent": -1.3, "magnetic_order": "none"}, {"method": "revPBE+D3", "program": "our DFT code", "values": {"volume": 10.1, "a": 6.005, "b": 3.003, "c": 4.479}, "minus_measured": {"volume": -0.58, "a": -0.115, "b": -0.057, "c": -0.081}, "volume_above_measured_percent": -5.4, "magnetic_order": "none", "vCPU_hours": 0.054, "longest_run": "Our DFT code, revPBE+D3 relaxation (8 atoms, 432 k-points, 6 steps): 13 s on 4 vCPUs (AMD EPYC)"}, {"method": "rVV10", "program": "VASP 6.6.1", "values": {"volume": 10.7, "a": 6.123, "b": 3.054, "c": 4.576}, "minus_measured": {"volume": 0.02, "a": 0.003, "b": -0.006, "c": 0.016}, "volume_above_measured_percent": 0.2, "magnetic_order": "none"}, {"method": "vdW-DF-cx", "program": "VASP 6.6.1", "values": {"volume": 10.49, "a": 6.078, "b": 3.043, "c": 4.534}, "minus_measured": {"volume": -0.19, "a": -0.042, "b": -0.017, "c": -0.026}, "volume_above_measured_percent": -1.8, "magnetic_order": "none"}, {"method": "vdW-DF2", "program": "VASP 6.6.1", "values": {"volume": 11.0, "a": 6.192, "b": 3.072, "c": 4.625}, "minus_measured": {"volume": 0.32, "a": 0.072, "b": 0.012, "c": 0.065}, "volume_above_measured_percent": 3.0, "magnetic_order": "none"}, {"method": "vdW-DF3-opt2", "program": "VASP 6.6.1", "values": {"volume": 10.5, "a": 6.083, "b": 3.041, "c": 4.54}, "minus_measured": {"volume": -0.18, "a": -0.037, "b": -0.019, "c": -0.02}, "volume_above_measured_percent": -1.7, "magnetic_order": "none"}], "meta-GGAs": [{"method": "LAK", "program": "VASP 6.6.1", "values": {"volume": 10.79, "a": 6.145, "b": 3.063, "c": 4.585}, "minus_measured": {"volume": 0.11, "a": 0.025, "b": 0.003, "c": 0.025}, "volume_above_measured_percent": 1.0, "magnetic_order": "none"}, {"method": "MS2", "program": "VASP 6.6.1", "values": {"volume": 10.52, "a": 6.099, "b": 3.038, "c": 4.542}, "minus_measured": {"volume": -0.16, "a": -0.021, "b": -0.022, "c": -0.018}, "volume_above_measured_percent": -1.5, "magnetic_order": "none"}, {"method": "revTPSS", "program": "VASP 6.6.1", "values": {"volume": 10.46, "a": 6.07, "b": 3.04, "c": 4.535}, "minus_measured": {"volume": -0.22, "a": -0.05, "b": -0.02, "c": -0.025}, "volume_above_measured_percent": -2.0, "magnetic_order": "none"}, {"method": "r²SCAN", "program": "our DFT code", "values": {"volume": 10.59, "a": 6.102, "b": 3.048, "c": 4.557}, "minus_measured": {"volume": -0.09, "a": -0.018, "b": -0.012, "c": -0.003}, "volume_above_measured_percent": -0.8, "magnetic_order": "none", "vCPU_hours": 0.094, "longest_run": "Our DFT code, r²SCAN single point with band energies (8 atoms, 500 k-points, bands at 420 k-points): 9 s on 16 vCPUs (AMD EPYC)"}, {"method": "r²SCAN", "program": "VASP 6.6.1", "values": {"volume": 10.59, "a": 6.102, "b": 3.049, "c": 4.556}, "minus_measured": {"volume": -0.09, "a": -0.018, "b": -0.011, "c": -0.004}, "volume_above_measured_percent": -0.8, "magnetic_order": "none"}, {"method": "r²SCAN", "program": "ABINIT 10.8.3", "values": {"volume": 10.65, "a": 6.113, "b": 3.052, "c": 4.567}, "minus_measured": {"volume": -0.03, "a": -0.007, "b": -0.008, "c": 0.007}, "volume_above_measured_percent": -0.2, "magnetic_order": "none"}, {"method": "r²SCAN+D3", "program": "our DFT code", "values": {"volume": 10.43, "a": 6.069, "b": 3.033, "c": 4.531}, "minus_measured": {"volume": -0.25, "a": -0.051, "b": -0.027, "c": -0.029}, "volume_above_measured_percent": -2.3, "magnetic_order": "none", "vCPU_hours": 0.07, "longest_run": "Our DFT code, r²SCAN+D3 single point (8 atoms, 1,008 k-points): 7 s on 4 vCPUs (AMD EPYC)"}, {"method": "r²SCAN+D4", "program": "our DFT code", "values": {"volume": 10.5, "a": 6.082, "b": 3.041, "c": 4.541}, "minus_measured": {"volume": -0.18, "a": -0.038, "b": -0.019, "c": -0.019}, "volume_above_measured_percent": -1.7, "magnetic_order": "none", "vCPU_hours": 0.073, "longest_run": "Our DFT code, r²SCAN+D4 single point (8 atoms, 360 k-points, spin-polarised, light settings): 7 s on 4 vCPUs (AMD EPYC)"}, {"method": "r²SCAN+rVV10", "program": "our DFT code", "values": {"volume": 10.55, "a": 6.092, "b": 3.044, "c": 4.549}, "minus_measured": {"volume": -0.13, "a": -0.028, "b": -0.016, "c": -0.011}, "volume_above_measured_percent": -1.2, "magnetic_order": "none", "vCPU_hours": 0.11, "longest_run": "Our DFT code, r²SCAN+rVV10 single point with band energies (8 atoms, 540 k-points, bands at 420 k-points): 11 s on 16 vCPUs (AMD EPYC)"}, {"method": "r²SCAN-L", "program": "VASP 6.6.1", "values": {"volume": 10.57, "a": 6.1, "b": 3.044, "c": 4.555}, "minus_measured": {"volume": -0.11, "a": -0.02, "b": -0.016, "c": -0.005}, "volume_above_measured_percent": -0.9, "magnetic_order": "none"}, {"method": "SCAN", "program": "VASP 6.6.1", "values": {"volume": 10.54, "a": 6.095, "b": 3.042, "c": 4.548}, "minus_measured": {"volume": -0.14, "a": -0.025, "b": -0.018, "c": -0.012}, "volume_above_measured_percent": -1.3, "magnetic_order": "none"}], "hybrid functionals": [{"method": "B3LYP", "program": "our DFT code", "values": {"volume": 10.66, "a": 6.127, "b": 3.043, "c": 4.572}, "minus_measured": {"volume": -0.02, "a": 0.007, "b": -0.017, "c": 0.012}, "volume_above_measured_percent": -0.2, "magnetic_order": "none", "vCPU_hours": 3.2, "longest_run": "Our DFT code, B3LYP single point (8 atoms, 128 k-points, spin-polarised): 6.5 min on 16 vCPUs (Intel Xeon)"}, {"method": "HSE06", "program": "our DFT code", "values": {"volume": 10.45, "a": 6.075, "b": 3.033, "c": 4.538}, "minus_measured": {"volume": -0.23, "a": -0.045, "b": -0.027, "c": -0.022}, "volume_above_measured_percent": -2.1, "magnetic_order": "none", "vCPU_hours": 1.2, "longest_run": "Our DFT code, HSE06 relaxation (8 atoms, 128 k-points, 5 steps): 2.0 min on 16 vCPUs (AMD EPYC)"}, {"method": "HSE06", "program": "VASP 6.6.1", "values": {"volume": 10.45, "a": 6.083, "b": 3.035, "c": 4.528}, "minus_measured": {"volume": -0.23, "a": -0.037, "b": -0.025, "c": -0.032}, "volume_above_measured_percent": -2.1, "magnetic_order": "ferromagnetic"}, {"method": "HSE06+D3", "program": "our DFT code", "values": {"volume": 10.03, "a": 5.991, "b": 2.994, "c": 4.471}, "minus_measured": {"volume": -0.65, "a": -0.129, "b": -0.066, "c": -0.089}, "volume_above_measured_percent": -6.1, "magnetic_order": "none", "vCPU_hours": 1.2, "longest_run": "Our DFT code, HSE06+D3 relaxation (8 atoms, 128 k-points, 7 steps): 1.7 min on 16 vCPUs (AMD EPYC)"}, {"method": "HSEsol", "program": "our DFT code", "values": {"volume": 10.28, "a": 6.038, "b": 3.019, "c": 4.51}, "minus_measured": {"volume": -0.4, "a": -0.082, "b": -0.041, "c": -0.05}, "volume_above_measured_percent": -3.7, "magnetic_order": "none", "vCPU_hours": 1.6, "longest_run": "Our DFT code, HSEsol single point (8 atoms, 128 k-points, spin-polarised): 1.9 min on 16 vCPUs (Intel Xeon)"}, {"method": "PBE0", "program": "our DFT code", "values": {"volume": 10.43, "a": 6.069, "b": 3.032, "c": 4.535}, "minus_measured": {"volume": -0.25, "a": -0.051, "b": -0.028, "c": -0.025}, "volume_above_measured_percent": -2.3, "magnetic_order": "none", "vCPU_hours": 1.2, "longest_run": "Our DFT code, PBE0 single point (8 atoms, 128 k-points, spin-polarised): 2.0 min on 16 vCPUs (AMD EPYC)"}, {"method": "r²SCAN0", "program": "our DFT code", "values": {"volume": 10.41, "a": 6.065, "b": 3.03, "c": 4.533}, "minus_measured": {"volume": -0.27, "a": -0.055, "b": -0.03, "c": -0.027}, "volume_above_measured_percent": -2.5, "magnetic_order": "none", "vCPU_hours": 2.1, "longest_run": "Our DFT code, r²SCAN0 single point (8 atoms, 128 k-points, spin-polarised): 4.8 min on 16 vCPUs (AMD EPYC)"}, {"method": "r²SCANh", "program": "our DFT code", "values": {"volume": 10.52, "a": 6.087, "b": 3.039, "c": 4.549}, "minus_measured": {"volume": -0.16, "a": -0.033, "b": -0.021, "c": -0.011}, "volume_above_measured_percent": -1.5, "magnetic_order": "none", "vCPU_hours": 1.7, "longest_run": "Our DFT code, r²SCANh relaxation (8 atoms, 128 k-points, 5 steps): 3.0 min on 16 vCPUs (Intel Xeon)"}]}, "without_a_value": [{"methods": ["OFR2 in VASP"], "why": "Our set-up doesn't run it."}]}